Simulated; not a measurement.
{"formula": "BeSiN2", "space_group": "Pna2_1", "property": "cell", "units": {"volume": "Å³ per atom", "a": "Å", "b": "Å", "c": "Å"}, "notes": ["The measured volume is a single paper's, mostly at room temperature, and other papers' can differ from it by 1 or 2%.", "A calculated cell leaves out zero-point and thermal expansion, unless its method names them.", "The starting structure is a measured one from the Crystallography Open Database, with 16 atoms in the primitive cell.", "A method without structure_from relaxed the crystal itself. Its time sums all of its runs on this crystal, with any search of magnetic orders. A method with structure_from starts from that ground state, whose runs its time leaves out, and so does one with relaxed_again_from, which then relaxes the crystal by its own method. Runs on elements and free atoms, which many crystals share, are mostly left out too. Machines differ, so like runs' times can differ severalfold. K-points are counted before symmetry."], "measured": [{"quantity": "volume", "value": 8.36, "conditions": "at an unlisted temperature", "source": "Eckerlin, Zeitschrift für anorganische und allgemeine Chemie 353, 225, 1967; COD 1535904"}, {"quantity": "a", "value": 4.977, "conditions": "at an unlisted temperature", "source": "Eckerlin, Zeitschrift für anorganische und allgemeine Chemie 353, 225, 1967; COD 1535904"}, {"quantity": "b", "value": 5.747, "conditions": "at an unlisted temperature", "source": "Eckerlin, Zeitschrift für anorganische und allgemeine Chemie 353, 225, 1967; COD 1535904"}, {"quantity": "c", "value": 4.674, "conditions": "at an unlisted temperature", "source": "Eckerlin, Zeitschrift für anorganische und allgemeine Chemie 353, 225, 1967; COD 1535904"}], "calculated": {"the local density approximation": [{"method": "LDA", "program": "our DFT code", "values": {"volume": 8.14, "a": 4.936, "b": 5.694, "c": 4.637}, "minus_measured": {"volume": -0.22, "a": -0.041, "b": -0.053, "c": -0.037}, "volume_above_measured_percent": -2.5, "vCPU_hours": 0.087, "longest_run": "Our DFT code, LDA single point with band energies (16 atoms, 72 k-points, bands at 114 k-points): 18 s on 4 vCPUs (AMD EPYC)"}], "GGAs": [{"method": "AM05", "program": "VASP 6.6.1", "values": {"volume": 8.35, "a": 4.975, "b": 5.745, "c": 4.675}, "minus_measured": {"volume": -0.01, "a": -0.002, "b": -0.002, "c": 0.001}, "volume_above_measured_percent": 0.0}, {"method": "BLYP", "program": "our DFT code", "values": {"volume": 8.64, "a": 5.028, "b": 5.809, "c": 4.732}, "minus_measured": {"volume": 0.28, "a": 0.051, "b": 0.062, "c": 0.058}, "volume_above_measured_percent": 3.4, "vCPU_hours": 0.098, "longest_run": "Our DFT code, BLYP relaxation (16 atoms, 72 k-points, 6 steps): 18 s on 4 vCPUs (AMD EPYC)"}, {"method": "PBE", "program": "our DFT code", "values": {"volume": 8.48, "a": 5, "b": 5.775, "c": 4.701}, "minus_measured": {"volume": 0.12, "a": 0.023, "b": 0.028, "c": 0.027}, "volume_above_measured_percent": 1.5, "vCPU_hours": 0.11, "longest_run": "Our DFT code, PBE single point with band energies (16 atoms, 72 k-points, bands at 95 k-points): 25 s on 4 vCPUs (AMD EPYC)"}, {"method": "PBEsol", "program": "our DFT code", "values": {"volume": 8.34, "a": 4.973, "b": 5.741, "c": 4.673}, "minus_measured": {"volume": -0.02, "a": -0.004, "b": -0.006, "c": -0.001}, "volume_above_measured_percent": -0.2, "vCPU_hours": 0.091, "longest_run": "Our DFT code, PBEsol single point with band energies (16 atoms, 72 k-points, bands at 95 k-points): 24 s on 4 vCPUs (AMD EPYC)"}, {"method": "revPBE", "program": "our DFT code", "values": {"volume": 8.6, "a": 5.023, "b": 5.803, "c": 4.723}, "minus_measured": {"volume": 0.24, "a": 0.046, "b": 0.056, "c": 0.049}, "volume_above_measured_percent": 3.0, "vCPU_hours": 0.09, "longest_run": "Our DFT code, revPBE single point (16 atoms, 256 k-points): 21 s on 4 vCPUs (AMD EPYC)"}, {"method": "RPBE", "program": "our DFT code", "values": {"volume": 8.64, "a": 5.03, "b": 5.812, "c": 4.729}, "minus_measured": {"volume": 0.28, "a": 0.053, "b": 0.065, "c": 0.055}, "volume_above_measured_percent": 3.4, "vCPU_hours": 0.099, "longest_run": "Our DFT code, RPBE single point with band energies (16 atoms, 72 k-points, bands at 96 k-points): 28 s on 4 vCPUs (AMD EPYC)"}, {"method": "PBEsol, at 300 K with vibrations, on the crystal relaxed again in that", "program": "Our DFT code; the learned potential PET-OMAD; the learned potential PET-MAD; the learned potential PET-OMat", "relaxed_again_from": "r²SCAN", "calculation": "quasi-harmonic phonons", "notes": ["Learned potentials only chose its wavevectors and screened its stability."], "values": {"volume": 8.44}, "details": {"volume": "and 8.34 without them"}, "minus_measured": {"volume": 0.08}, "vCPU_hours": 1.6, "longest_run": "Our DFT code, PBEsol single point (32 atoms, 36 k-points): 25 s on 4 vCPUs (AMD EPYC)"}], "GGAs with dispersion forces": [{"method": "BEEF-vdW", "program": "VASP 6.6.1", "values": {"volume": 8.49, "a": 4.998, "b": 5.777, "c": 4.703}, "minus_measured": {"volume": 0.13, "a": 0.021, "b": 0.03, "c": 0.029}, "volume_above_measured_percent": 1.6}, {"method": "optB86b-vdW", "program": "VASP 6.6.1", "values": {"volume": 8.43, "a": 4.989, "b": 5.76, "c": 4.692}, "minus_measured": {"volume": 0.07, "a": 0.012, "b": 0.013, "c": 0.018}, "volume_above_measured_percent": 0.8}, {"method": "optB88-vdW", "program": "VASP 6.6.1", "values": {"volume": 8.46, "a": 4.994, "b": 5.766, "c": 4.699}, "minus_measured": {"volume": 0.1, "a": 0.017, "b": 0.019, "c": 0.025}, "volume_above_measured_percent": 1.2}, {"method": "PBE+D3", "program": "our DFT code", "values": {"volume": 8.28, "a": 4.962, "b": 5.726, "c": 4.663}, "minus_measured": {"volume": -0.08, "a": -0.015, "b": -0.021, "c": -0.011}, "volume_above_measured_percent": -0.9, "vCPU_hours": 0.1, "longest_run": "Our DFT code, PBE+D3 single point with band energies (16 atoms, 72 k-points, bands at 95 k-points): 25 s on 4 vCPUs (AMD EPYC)"}, {"method": "rev-vdW-DF2", "program": "VASP 6.6.1", "values": {"volume": 8.42, "a": 4.988, "b": 5.759, "c": 4.692}, "minus_measured": {"volume": 0.06, "a": 0.011, "b": 0.012, "c": 0.018}, "volume_above_measured_percent": 0.8}, {"method": "revPBE+D3", "program": "our DFT code", "values": {"volume": 8.19, "a": 4.944, "b": 5.704, "c": 4.645}, "minus_measured": {"volume": -0.17, "a": -0.033, "b": -0.043, "c": -0.029}, "volume_above_measured_percent": -2.0, "vCPU_hours": 0.11, "longest_run": "Our DFT code, revPBE+D3 single point with band energies (16 atoms, 72 k-points, bands at 114 k-points): 28 s on 4 vCPUs (AMD EPYC)"}, {"method": "rVV10", "program": "VASP 6.6.1", "values": {"volume": 8.57, "a": 5.015, "b": 5.792, "c": 4.722}, "minus_measured": {"volume": 0.21, "a": 0.038, "b": 0.045, "c": 0.048}, "volume_above_measured_percent": 2.6}, {"method": "vdW-DF-cx", "program": "VASP 6.6.1", "values": {"volume": 8.42, "a": 4.987, "b": 5.76, "c": 4.69}, "minus_measured": {"volume": 0.06, "a": 0.01, "b": 0.013, "c": 0.016}, "volume_above_measured_percent": 0.8}, {"method": "vdW-DF2", "program": "VASP 6.6.1", "values": {"volume": 8.73, "a": 5.043, "b": 5.825, "c": 4.753}, "minus_measured": {"volume": 0.37, "a": 0.066, "b": 0.078, "c": 0.079}, "volume_above_measured_percent": 4.4}, {"method": "vdW-DF3-opt2", "program": "VASP 6.6.1", "values": {"volume": 8.4, "a": 4.983, "b": 5.752, "c": 4.687}, "minus_measured": {"volume": 0.04, "a": 0.006, "b": 0.005, "c": 0.013}, "volume_above_measured_percent": 0.5}], "meta-GGAs": [{"method": "LAK", "program": "VASP 6.6.1", "values": {"volume": 8.4, "a": 4.981, "b": 5.758, "c": 4.685}, "minus_measured": {"volume": 0.04, "a": 0.004, "b": 0.011, "c": 0.011}, "volume_above_measured_percent": 0.5}, {"method": "MS2", "program": "VASP 6.6.1", "values": {"volume": 8.29, "a": 4.961, "b": 5.729, "c": 4.667}, "minus_measured": {"volume": -0.07, "a": -0.016, "b": -0.018, "c": -0.007}, "volume_above_measured_percent": -0.8}, {"method": "OFR2", "program": "VASP 6.6.1", "values": {"volume": 8.42, "a": 4.984, "b": 5.758, "c": 4.692}, "minus_measured": {"volume": 0.06, "a": 0.007, "b": 0.011, "c": 0.018}, "volume_above_measured_percent": 0.7}, {"method": "revTPSS", "program": "VASP 6.6.1", "values": {"volume": 8.41, "a": 4.985, "b": 5.758, "c": 4.688}, "minus_measured": {"volume": 0.05, "a": 0.008, "b": 0.011, "c": 0.014}, "volume_above_measured_percent": 0.7}, {"method": "r²SCAN", "program": "our DFT code", "values": {"volume": 8.33, "a": 4.971, "b": 5.741, "c": 4.673}, "minus_measured": {"volume": -0.03, "a": -0.006, "b": -0.006, "c": -0.001}, "volume_above_measured_percent": -0.3, "vCPU_hours": 0.043, "longest_run": "Our DFT code, r²SCAN single point with band energies (16 atoms, 72 k-points, bands at 95 k-points): 9 s on 4 vCPUs (AMD EPYC)"}, {"method": "r²SCAN", "program": "VASP 6.6.1", "values": {"volume": 8.35, "a": 4.973, "b": 5.745, "c": 4.676}, "minus_measured": {"volume": -0.01, "a": -0.004, "b": -0.002, "c": 0.002}, "volume_above_measured_percent": -0.1}, {"method": "r²SCAN+D3", "program": "our DFT code", "values": {"volume": 8.24, "a": 4.954, "b": 5.72, "c": 4.656}, "minus_measured": {"volume": -0.12, "a": -0.023, "b": -0.027, "c": -0.018}, "volume_above_measured_percent": -1.3, "vCPU_hours": 0.13, "longest_run": "Our DFT code, r²SCAN+D3 single point (16 atoms, 300 k-points): 25 s on 4 vCPUs (AMD EPYC)"}, {"method": "r²SCAN+D4", "program": "our DFT code", "values": {"volume": 8.26, "a": 4.957, "b": 5.724, "c": 4.659}, "minus_measured": {"volume": -0.1, "a": -0.02, "b": -0.023, "c": -0.015}, "volume_above_measured_percent": -1.1, "vCPU_hours": 0.12, "longest_run": "Our DFT code, r²SCAN+D4 single point with band energies (16 atoms, 72 k-points, bands at 95 k-points): 30 s on 4 vCPUs (AMD EPYC)"}, {"method": "r²SCAN+rVV10", "program": "our DFT code", "values": {"volume": 8.31, "a": 4.965, "b": 5.734, "c": 4.668}, "minus_measured": {"volume": -0.05, "a": -0.012, "b": -0.013, "c": -0.006}, "volume_above_measured_percent": -0.6, "vCPU_hours": 0.11, "longest_run": "Our DFT code, r²SCAN+rVV10 relaxation (16 atoms, 72 k-points, 4 steps): 30 s on 4 vCPUs (AMD EPYC 7R43)"}, {"method": "SCAN", "program": "VASP 6.6.1", "values": {"volume": 8.3, "a": 4.963, "b": 5.733, "c": 4.667}, "minus_measured": {"volume": -0.06, "a": -0.014, "b": -0.014, "c": -0.007}, "volume_above_measured_percent": -0.7}, {"method": "r²SCAN, at 300 K with vibrations", "program": "Our DFT code; the learned potential PET-OMAD; the learned potential PET-MAD; the learned potential PET-OMat", "structure_from": "r²SCAN", "calculation": "quasi-harmonic phonons", "notes": ["Learned potentials only chose its wavevectors and screened its stability."], "values": {"volume": 8.43}, "details": {"volume": "and 8.33 without them"}, "minus_measured": {"volume": 0.07}, "vCPU_hours": 1.9, "longest_run": "Our DFT code, r²SCAN single point (16 atoms, 160 k-points): 21 s on 4 vCPUs (AMD EPYC)"}], "hybrid functionals": [{"method": "B3LYP", "program": "our DFT code", "values": {"volume": 8.42, "a": 4.987, "b": 5.761, "c": 4.689}, "minus_measured": {"volume": 0.06, "a": 0.01, "b": 0.014, "c": 0.015}, "volume_above_measured_percent": 0.8, "vCPU_hours": 0.23, "longest_run": "Our DFT code, r²SCAN single point with band energies (16 atoms, 72 k-points, bands at 95 k-points): 33 s on 4 vCPUs (AMD EPYC)"}, {"method": "HSE06", "program": "our DFT code", "values": {"volume": 8.28, "a": 4.962, "b": 5.729, "c": 4.66}, "minus_measured": {"volume": -0.08, "a": -0.015, "b": -0.018, "c": -0.014}, "volume_above_measured_percent": -0.9, "vCPU_hours": 0.19, "longest_run": "Our DFT code, r²SCAN single point (16 atoms, 300 k-points): 21 s on 4 vCPUs (Intel Xeon Platinum 8259CL)"}, {"method": "HSE06+D3", "program": "our DFT code", "values": {"volume": 8.09, "a": 4.926, "b": 5.683, "c": 4.622}, "minus_measured": {"volume": -0.27, "a": -0.051, "b": -0.064, "c": -0.052}, "volume_above_measured_percent": -3.2, "vCPU_hours": 0.3, "longest_run": "Our DFT code, r²SCAN+rVV10 relaxation (16 atoms, 72 k-points, 4 steps): 30 s on 4 vCPUs (AMD EPYC 7R43)"}, {"method": "HSEsol", "program": "our DFT code", "values": {"volume": 8.19, "a": 4.945, "b": 5.708, "c": 4.642}, "minus_measured": {"volume": -0.17, "a": -0.032, "b": -0.039, "c": -0.032}, "volume_above_measured_percent": -2.0, "vCPU_hours": 0.49, "longest_run": "Our DFT code, HSEsol relaxation (16 atoms, 36 k-points, 5 steps): 56 s on 16 vCPUs (AMD EPYC)"}, {"method": "PBE0", "program": "our DFT code", "values": {"volume": 8.28, "a": 4.962, "b": 5.73, "c": 4.66}, "minus_measured": {"volume": -0.08, "a": -0.015, "b": -0.017, "c": -0.014}, "volume_above_measured_percent": -0.9, "vCPU_hours": 0.22, "longest_run": "Our DFT code, r²SCAN single point with band energies (16 atoms, 72 k-points, bands at 95 k-points): 30 s on 4 vCPUs (AMD EPYC)"}, {"method": "r²SCAN0", "program": "our DFT code", "values": {"volume": 8.21, "a": 4.948, "b": 5.715, "c": 4.647}, "minus_measured": {"volume": -0.15, "a": -0.029, "b": -0.032, "c": -0.027}, "volume_above_measured_percent": -1.7, "vCPU_hours": 0.25, "longest_run": "Our DFT code, r²SCAN single point (16 atoms, 300 k-points): 26 s on 4 vCPUs (AMD EPYC)"}, {"method": "r²SCANh", "program": "our DFT code", "values": {"volume": 8.28, "a": 4.962, "b": 5.729, "c": 4.662}, "minus_measured": {"volume": -0.08, "a": -0.015, "b": -0.018, "c": -0.012}, "volume_above_measured_percent": -0.9, "vCPU_hours": 0.3, "longest_run": "Our DFT code, r²SCAN single point with band energies (16 atoms, 72 k-points, bands at 95 k-points): 29 s on 4 vCPUs (AMD EPYC)"}], "quantum Monte Carlo and coupled clusters": [{"method": "AFQMC", "program": "Our DFT code; VASP 6.6.1", "structure_from": "r²SCAN", "calculation": "AFQMC on the volume", "qualified_as": {"volume": "in a supercell of 16 atoms, carried to the infinite crystal by the RPA"}, "uncertainty_of_the_calculation": {"volume": 0.09}, "notes": ["Our DFT code calculated the energy by auxiliary-field quantum Monte Carlo (AFQMC) at 7.54, 8.33 and 9.21 Å³ per atom, in a supercell of 16 atoms at one k-point, with a basis made from PBEsol's orbitals. VASP carried it to the infinite crystal by the random-phase approximation (RPA) on Hartree–Fock orbitals. The cell's shape changes as it does under a slight pressure in r²SCAN. At each volume, r²SCAN relaxed the atoms."], "values": {"volume": 8.37}, "minus_measured": {"volume": 0.01}}]}}